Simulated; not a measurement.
{"formula": "KCoF3", "space_group": "Pm-3m", "property": "cell", "units": {"volume": "Å³ per atom", "a": "Å"}, "notes": ["The measured volume is a single paper's, mostly at room temperature, and other papers' can differ from it by 1 or 2%.", "A calculated cell leaves out zero-point and thermal expansion, unless its method names them.", "The starting structure is a measured one from the Crystallography Open Database, with 5 atoms in the primitive cell.", "The ground states with a U are in r²SCAN+U (U = 2.3 eV on Co) and PBE+U (U = 3.32 eV on Co).", "Each ground state has the lowest of a few collinear magnetic orders, which needn't be the real crystal's.", "A method without structure_from relaxed the crystal itself. Its time sums all of its runs on this crystal, with any search of magnetic orders. A method with structure_from starts from that ground state, whose runs its time leaves out, and so does one with relaxed_again_from, which then relaxes the crystal by its own method. Runs on elements and free atoms, which many crystals share, are mostly left out too. Machines differ, so like runs' times can differ severalfold. K-points are counted before symmetry."], "measured": [{"quantity": "volume", "value": 13.49, "conditions": "at an unlisted temperature", "source": "Knox, Acta Crystallographica 14, 583, 1961; COD 2310428"}, {"quantity": "a", "value": 4.071, "conditions": "at an unlisted temperature", "source": "Knox, Acta Crystallographica 14, 583, 1961; COD 2310428"}], "calculated": {"the local density approximation": [{"method": "LDA", "program": "our DFT code", "notes": ["The ground state's runs didn't search the filling of the open d or f shell, so a state of lower energy, perhaps with a gap, may have been missed."], "values": {"volume": 12.25, "a": 3.942}, "minus_measured": {"volume": -1.24, "a": -0.129}, "volume_above_measured_percent": -9.2, "magnetic_order": "antiferromagnetic", "vCPU_hours": 0.42, "longest_run": "Our DFT code, LDA relaxation (10 atoms, 300 k-points, spin-polarised, 6 steps): 28 s on 16 vCPUs (AMD EPYC)"}], "GGAs": [{"method": "AM05", "program": "VASP 6.6.1", "notes": ["The ground state's runs didn't search the filling of the open d or f shell, so a state of lower energy, perhaps with a gap, may have been missed."], "values": {"volume": 13.24, "a": 4.045}, "minus_measured": {"volume": -0.25, "a": -0.026}, "volume_above_measured_percent": -1.9, "magnetic_order": "antiferromagnetic"}, {"method": "BLYP", "program": "our DFT code", "values": {"volume": 14.34, "a": 4.154}, "minus_measured": {"volume": 0.85, "a": 0.083}, "volume_above_measured_percent": 6.2, "magnetic_order": "antiferromagnetic", "vCPU_hours": 1.3, "longest_run": "Our DFT code, BLYP relaxation (5 atoms, 1,372 k-points, spin-polarised, 4 steps): 81 s on 16 vCPUs (Intel Xeon)"}, {"method": "PBE", "program": "our DFT code", "values": {"volume": 13.93, "a": 4.115}, "minus_measured": {"volume": 0.44, "a": 0.044}, "volume_above_measured_percent": 3.3, "magnetic_order": "antiferromagnetic, undecided", "vCPU_hours": 9.9, "longest_run": "Our DFT code, PBE relaxation (20 atoms, 324 k-points, spin-polarised, 7 steps): 11 min on 16 vCPUs (AMD EPYC)"}, {"method": "revPBE", "program": "our DFT code", "values": {"volume": 14.61, "a": 4.181}, "minus_measured": {"volume": 1.12, "a": 0.11}, "volume_above_measured_percent": 8.3, "magnetic_order": "antiferromagnetic", "vCPU_hours": 2.4, "longest_run": "Our DFT code, revPBE single point with band energies (10 atoms, 7×7×7 k-mesh, bands at 29 k-points, spin-polarised): 74 s on 16 vCPUs (Intel Xeon)"}, {"method": "RPBE", "program": "our DFT code", "values": {"volume": 14.83, "a": 4.201}, "minus_measured": {"volume": 1.34, "a": 0.13}, "volume_above_measured_percent": 9.9, "magnetic_order": "antiferromagnetic, undecided", "vCPU_hours": 2.8, "longest_run": "Our DFT code, RPBE relaxation (10 atoms, 240 k-points, spin-polarised, 7 steps): 2.9 min on 16 vCPUs (AMD EPYC)"}, {"method": "PBEsol, at 300 K with vibrations, on the crystal relaxed again in that", "program": "Our DFT code; the learned potential PET-OMat", "relaxed_again_from": "r²SCAN+U", "calculation": "quasi-harmonic phonons", "magnetic_order_of_its_ground_state": "antiferromagnetic", "notes": ["Learned potentials only chose its wavevectors and screened its stability."], "values": {"volume": 13.36}, "details": {"volume": "and 13.11 without them"}, "minus_measured": {"volume": -0.13}, "vCPU_hours": 2.9, "longest_run": "Our DFT code, PBEsol single point (20 atoms, 192 k-points, spin-polarised): 2.3 min on 16 vCPUs (Intel Xeon)"}], "GGAs with dispersion forces": [{"method": "BEEF-vdW", "program": "VASP 6.6.1", "values": {"volume": 14.47, "a": 4.167}, "minus_measured": {"volume": 0.98, "a": 0.096}, "volume_above_measured_percent": 7.3, "magnetic_order": "antiferromagnetic"}, {"method": "optB86b-vdW", "program": "VASP 6.6.1", "values": {"volume": 13.39, "a": 4.06}, "minus_measured": {"volume": -0.1, "a": -0.011}, "volume_above_measured_percent": -0.8, "magnetic_order": "antiferromagnetic"}, {"method": "optB88-vdW", "program": "VASP 6.6.1", "values": {"volume": 13.49, "a": 4.071}, "minus_measured": {"volume": 0.0, "a": 0.0}, "volume_above_measured_percent": 0.0, "magnetic_order": "antiferromagnetic"}, {"method": "PBE+D3", "program": "our DFT code", "values": {"volume": 13.64, "a": 4.085}, "minus_measured": {"volume": 0.15, "a": 0.014}, "volume_above_measured_percent": 1.1, "magnetic_order": "antiferromagnetic, undecided", "vCPU_hours": 5.7, "longest_run": "Our DFT code, PBE+D3 relaxation (10 atoms, 9×9×9 k-mesh, spin-polarised, 10 steps): 15 min on 16 vCPUs (Intel Xeon)"}, {"method": "rev-vdW-DF2", "program": "VASP 6.6.1", "values": {"volume": 13.45, "a": 4.067}, "minus_measured": {"volume": -0.04, "a": -0.004}, "volume_above_measured_percent": -0.3, "magnetic_order": "antiferromagnetic"}, {"method": "revPBE+D3", "program": "our DFT code", "values": {"volume": 14.02, "a": 4.123}, "minus_measured": {"volume": 0.53, "a": 0.052}, "volume_above_measured_percent": 3.9, "magnetic_order": "antiferromagnetic, undecided", "vCPU_hours": 2.7, "longest_run": "Our DFT code, revPBE+D3 relaxation (10 atoms, 300 k-points, spin-polarised, 8 steps): 2.6 min on 16 vCPUs (AMD EPYC)"}, {"method": "rVV10", "program": "VASP 6.6.1", "values": {"volume": 13.67, "a": 4.089}, "minus_measured": {"volume": 0.18, "a": 0.018}, "volume_above_measured_percent": 1.3, "magnetic_order": "antiferromagnetic"}, {"method": "vdW-DF-cx", "program": "VASP 6.6.1", "values": {"volume": 13.35, "a": 4.056}, "minus_measured": {"volume": -0.14, "a": -0.015}, "volume_above_measured_percent": -1.1, "magnetic_order": "antiferromagnetic"}, {"method": "vdW-DF2", "program": "VASP 6.6.1", "values": {"volume": 14.35, "a": 4.155}, "minus_measured": {"volume": 0.86, "a": 0.084}, "volume_above_measured_percent": 6.3, "magnetic_order": "antiferromagnetic"}, {"method": "vdW-DF3-opt2", "program": "VASP 6.6.1", "values": {"volume": 13.32, "a": 4.053}, "minus_measured": {"volume": -0.17, "a": -0.018}, "volume_above_measured_percent": -1.3, "magnetic_order": "antiferromagnetic"}], "meta-GGAs": [{"method": "LAK", "program": "VASP 6.6.1", "values": {"volume": 13.5, "a": 4.071}, "minus_measured": {"volume": 0.01, "a": 0.0}, "volume_above_measured_percent": 0.0, "magnetic_order": "antiferromagnetic"}, {"method": "MS2", "program": "VASP 6.6.1", "values": {"volume": 13.42, "a": 4.063}, "minus_measured": {"volume": -0.07, "a": -0.008}, "volume_above_measured_percent": -0.6, "magnetic_order": "antiferromagnetic"}, {"method": "revTPSS", "program": "VASP 6.6.1", "values": {"volume": 13.55, "a": 4.077}, "minus_measured": {"volume": 0.06, "a": 0.006}, "volume_above_measured_percent": 0.4, "magnetic_order": "antiferromagnetic, undecided"}, {"method": "r²SCAN", "program": "our DFT code", "values": {"volume": 13.3, "a": 4.051}, "minus_measured": {"volume": -0.19, "a": -0.02}, "volume_above_measured_percent": -1.4, "magnetic_order": "antiferromagnetic", "vCPU_hours": 1.6, "longest_run": "Our DFT code, r²SCAN relaxation (10 atoms, 4×4×4 k-mesh, spin-polarised, 11 steps): 89 s on 16 vCPUs (AMD EPYC)"}, {"method": "r²SCAN", "program": "VASP 6.6.1", "values": {"volume": 13.3, "a": 4.052}, "minus_measured": {"volume": -0.19, "a": -0.019}, "volume_above_measured_percent": -1.4, "magnetic_order": "antiferromagnetic"}, {"method": "r²SCAN+D3", "program": "our DFT code", "values": {"volume": 13.17, "a": 4.038}, "minus_measured": {"volume": -0.32, "a": -0.033}, "volume_above_measured_percent": -2.4, "magnetic_order": "antiferromagnetic", "vCPU_hours": 1.4, "longest_run": "Our DFT code, r²SCAN+D3 relaxation (10 atoms, 4×4×4 k-mesh, spin-polarised, 20 steps): 74 s on 16 vCPUs (AMD EPYC)"}, {"method": "r²SCAN+D4", "program": "our DFT code", "values": {"volume": 13.22, "a": 4.044}, "minus_measured": {"volume": -0.27, "a": -0.027}, "volume_above_measured_percent": -2.0, "magnetic_order": "antiferromagnetic", "vCPU_hours": 1.3, "longest_run": "Our DFT code, r²SCAN+D4 single point (10 atoms, 648 k-points, spin-polarised): 56 s on 4 vCPUs (AMD EPYC)"}, {"method": "r²SCAN+rVV10", "program": "our DFT code", "values": {"volume": 13.11, "a": 4.032}, "minus_measured": {"volume": -0.38, "a": -0.039}, "volume_above_measured_percent": -2.8, "magnetic_order": "antiferromagnetic", "vCPU_hours": 1.6, "longest_run": "Our DFT code, r²SCAN+rVV10 single point (10 atoms, 108 k-points, spin-polarised, light settings): 2.2 min on 4 vCPUs (AMD EPYC)"}, {"method": "r²SCAN-L", "program": "VASP 6.6.1", "values": {"volume": 13.42, "a": 4.064}, "minus_measured": {"volume": -0.07, "a": -0.007}, "volume_above_measured_percent": -0.6, "magnetic_order": "antiferromagnetic"}], "functionals with a Hubbard U": [{"method": "PBE+U", "program": "our DFT code", "values": {"volume": 14.16, "a": 4.137}, "minus_measured": {"volume": 0.67, "a": 0.066}, "volume_above_measured_percent": 4.9, "magnetic_order": "antiferromagnetic", "vCPU_hours": 0.6, "longest_run": "Our DFT code, PBE+U relaxation (10 atoms, 4×4×4 k-mesh, spin-polarised, 17 steps): 1.8 min on 4 vCPUs (AMD EPYC)"}, {"method": "r²SCAN+U", "program": "our DFT code", "values": {"volume": 13.43, "a": 4.064}, "minus_measured": {"volume": -0.06, "a": -0.007}, "volume_above_measured_percent": -0.5, "magnetic_order": "antiferromagnetic", "vCPU_hours": 2.7, "longest_run": "Our DFT code, r²SCAN+U single point (10 atoms, 4×4×4 k-mesh, spin-polarised): 3.1 min on 4 vCPUs (AMD EPYC)"}, {"method": "r²SCAN+U, at 300 K with vibrations", "program": "Our DFT code; the learned potential PET-OMat", "structure_from": "r²SCAN+U", "calculation": "quasi-harmonic phonons", "magnetic_order_of_its_ground_state": "antiferromagnetic", "notes": ["Learned potentials only chose its wavevectors and screened its stability."], "values": {"volume": 13.66}, "details": {"volume": "and 13.43 without them"}, "minus_measured": {"volume": 0.17}, "vCPU_hours": 1.9, "longest_run": "Our DFT code, r²SCAN+U single point (20 atoms, 36 k-points, spin-polarised): 45 s on 16 vCPUs (AMD EPYC)"}], "hybrid functionals": [{"method": "B3LYP", "program": "our DFT code", "values": {"volume": 13.92, "a": 4.113}, "minus_measured": {"volume": 0.43, "a": 0.042}, "volume_above_measured_percent": 3.2, "magnetic_order": "antiferromagnetic", "vCPU_hours": 5.2, "longest_run": "Our DFT code, B3LYP single point (10 atoms, 5×5×5 k-mesh, spin-polarised): 3.0 min on 16 vCPUs (AMD EPYC)"}, {"method": "HSE06", "program": "our DFT code", "values": {"volume": 13.63, "a": 4.085}, "minus_measured": {"volume": 0.14, "a": 0.014}, "volume_above_measured_percent": 1.0, "magnetic_order": "antiferromagnetic", "vCPU_hours": 5.6, "longest_run": "Our DFT code, HSE06 single point with band energies (10 atoms, 5×5×5 k-mesh, bands at 7 k-points, spin-polarised): 3.2 min on 16 vCPUs (AMD EPYC)"}, {"method": "HSE06+D3", "program": "our DFT code", "values": {"volume": 13.28, "a": 4.05}, "minus_measured": {"volume": -0.21, "a": -0.021}, "volume_above_measured_percent": -1.6, "magnetic_order": "antiferromagnetic", "vCPU_hours": 5.3, "longest_run": "Our DFT code, HSE06+D3 relaxation (5 atoms, 128 k-points, spin-polarised, 5 steps): 3.5 min on 16 vCPUs (AMD EPYC)"}, {"method": "HSEsol", "program": "our DFT code", "values": {"volume": 13.05, "a": 4.026}, "minus_measured": {"volume": -0.44, "a": -0.045}, "volume_above_measured_percent": -3.3, "magnetic_order": "antiferromagnetic", "vCPU_hours": 5.7, "longest_run": "Our DFT code, HSEsol relaxation (5 atoms, 128 k-points, spin-polarised, 5 steps): 5.4 min on 16 vCPUs (AMD EPYC)"}, {"method": "PBE0", "program": "our DFT code", "values": {"volume": 13.61, "a": 4.083}, "minus_measured": {"volume": 0.12, "a": 0.012}, "volume_above_measured_percent": 0.9, "magnetic_order": "antiferromagnetic", "vCPU_hours": 5.9, "longest_run": "Our DFT code, PBE0 single point with band energies (10 atoms, 5×5×5 k-mesh, bands at 7 k-points, spin-polarised): 3.5 min on 16 vCPUs (AMD EPYC)"}, {"method": "r²SCAN0", "program": "our DFT code", "values": {"volume": 13.2, "a": 4.042}, "minus_measured": {"volume": -0.29, "a": -0.029}, "volume_above_measured_percent": -2.1, "magnetic_order": "antiferromagnetic", "vCPU_hours": 5.5, "longest_run": "Our DFT code, r²SCAN0 relaxation (5 atoms, 128 k-points, spin-polarised, 5 steps): 3.8 min on 16 vCPUs (AMD EPYC)"}, {"method": "r²SCANh", "program": "our DFT code", "values": {"volume": 13.27, "a": 4.048}, "minus_measured": {"volume": -0.22, "a": -0.023}, "volume_above_measured_percent": -1.7, "magnetic_order": "antiferromagnetic", "vCPU_hours": 5.8, "longest_run": "Our DFT code, r²SCANh single point with band energies (10 atoms, 5×5×5 k-mesh, bands at 5 k-points, spin-polarised): 3.5 min on 16 vCPUs (AMD EPYC)"}]}, "without_a_value": [{"methods": ["PBEsol in our DFT code"], "why": "It gave no result. The electrons settled in another state when the bands were calculated."}, {"methods": ["SCAN in VASP"], "why": "Our set-up doesn't run it."}, {"methods": ["OFR2 in VASP"], "why": "Our set-up doesn't run it."}, {"methods": ["AFQMC on the volume"], "why": "Our set-up doesn't run it: As it's set up here, AFQMC walks closed shells at one k-point, so it takes only an insulator without moments, and this crystal isn't one."}]}